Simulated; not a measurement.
{"formula": "TbB4", "space_group": "P4/mbm", "property": "magnetic order and moments", "units": {"spin moment of Tb": "μB"}, "notes": ["A real order can be non-collinear, or repeat over a longer distance than any of the few arrangements that are calculated.", "An ordered moment that is measured by neutrons includes the orbital part, and in an antiferromagnet is lowered by zero-point fluctuations of the spins, while a calculated one is the spin within a sphere.", "An atom's calculated moment is the spin within a sphere whose radius is about 0.4 of its shortest bond. That isn't what is measured: in an ionic crystal it leaves out part of the ion's spin, a tenth in one test. So no difference from a measured moment is worked out.", "A calculated order is given here only by its sort, so an antiferromagnetic one may have another pattern than the measured one.", "The measured volume is a single paper's, mostly at room temperature, and other papers' can differ from it by 1 or 2%.", "A ground state's magnetic order is among collinear orders.", "A ground state's spin moment of Tb is of the spin within an atomic sphere.", "A hybrid's magnetic order is among a few collinear orders from r²SCAN's search.", "The starting structure is a measured one from the Crystallography Open Database, with 20 atoms in the primitive cell.", "Our PAW files hold the 4f electrons of Tb in the core, as those of a trivalent ion, so its 4f moments and levels are left out unless a method treats that shell by name.", "A method without structure_from relaxed the crystal itself. Its time sums all of its runs on this crystal, with any search of magnetic orders. A method with structure_from starts from that ground state, whose runs its time leaves out, and so does one with relaxed_again_from, which then relaxes the crystal by its own method. Runs on elements and free atoms, which many crystals share, are mostly left out too. Machines differ, so like runs' times can differ severalfold. K-points are counted before symmetry."], "measured": [{"quantity": "magnetic order", "value": "antiferromagnetic", "conditions": "non-collinear and nearly planar, at low temperature", "source": "quoted by Duc et al., arXiv:1805.03249, 2018", "remark": "The calculation holds the 4f electrons of Tb in the core, and so leaves out their moments."}, {"quantity": "ordered moment of Tb", "value": 8.94, "conditions": "at 11 K, by neutron diffraction, on a single crystal", "source": "Qureshi et al., arXiv:2209.02061, 2022", "remark": "The calculation holds the 4f electrons of Tb in the core, and so leaves out their moments."}], "calculated": {"the local density approximation": [{"method": "LDA", "program": "our DFT code", "values": {"magnetic order": "none", "spin moment of Tb": 0.0}, "volume_above_measured_percent": -4.5, "vCPU_hours": 0.17, "longest_run": "Our DFT code, LDA single point (20 atoms, 48 k-points, spin-polarised): 19 s on 4 vCPUs (Intel Xeon)"}], "GGAs": [{"method": "AM05", "program": "VASP 6.6.1", "values": {"magnetic order": "none", "spin moment of Tb": 0.0}, "volume_above_measured_percent": -2.4}, {"method": "BLYP", "program": "our DFT code", "values": {"magnetic order": "none", "spin moment of Tb": 0.0}, "volume_above_measured_percent": 2.4, "vCPU_hours": 0.21, "longest_run": "Our DFT code, BLYP single point (20 atoms, 48 k-points, spin-polarised): 22 s on 4 vCPUs (Intel Xeon)"}, {"method": "PBE", "program": "our DFT code", "values": {"magnetic order": "none", "spin moment of Tb": 0.0}, "volume_above_measured_percent": 0.0, "vCPU_hours": 0.18, "longest_run": "Our DFT code, PBE single point (20 atoms, 48 k-points, spin-polarised): 29 s on 4 vCPUs (Intel Xeon)"}, {"method": "PBEsol", "program": "our DFT code", "values": {"magnetic order": "none", "spin moment of Tb": 0.0}, "volume_above_measured_percent": -2.1, "vCPU_hours": 0.18, "longest_run": "Our DFT code, PBEsol single point (20 atoms, 48 k-points, spin-polarised): 22 s on 4 vCPUs (Intel Xeon)"}, {"method": "revPBE", "program": "our DFT code", "values": {"magnetic order": "none", "spin moment of Tb": 0.0}, "volume_above_measured_percent": 1.5, "vCPU_hours": 0.22, "longest_run": "Our DFT code, revPBE single point (20 atoms, 48 k-points, spin-polarised): 21 s on 4 vCPUs (Intel Xeon)"}, {"method": "RPBE", "program": "our DFT code", "values": {"magnetic order": "none", "spin moment of Tb": 0.0}, "volume_above_measured_percent": 2.0, "vCPU_hours": 0.18, "longest_run": "Our DFT code, RPBE single point (20 atoms, 48 k-points, spin-polarised): 22 s on 4 vCPUs (Intel Xeon)"}], "GGAs with dispersion forces": [{"method": "BEEF-vdW", "program": "VASP 6.6.1", "values": {"magnetic order": "none", "spin moment of Tb": 0.0}, "volume_above_measured_percent": -0.2}, {"method": "optB86b-vdW", "program": "VASP 6.6.1", "values": {"magnetic order": "none", "spin moment of Tb": 0.0}, "volume_above_measured_percent": -0.7}, {"method": "optB88-vdW", "program": "VASP 6.6.1", "values": {"magnetic order": "none", "spin moment of Tb": 0.0}, "volume_above_measured_percent": -0.2}, {"method": "PBE+D3", "program": "our DFT code", "values": {"magnetic order": "none", "spin moment of Tb": 0.0}, "volume_above_measured_percent": -2.4, "vCPU_hours": 0.27, "longest_run": "Our DFT code, PBE+D3 single point with band energies (20 atoms, 216 k-points, bands at 138 k-points): 28 s on 16 vCPUs (Intel Xeon)"}, {"method": "rev-vdW-DF2", "program": "VASP 6.6.1", "values": {"magnetic order": "none", "spin moment of Tb": 0.0}, "volume_above_measured_percent": -1.0}, {"method": "revPBE+D3", "program": "our DFT code", "values": {"magnetic order": "none", "spin moment of Tb": 0.0}, "volume_above_measured_percent": -3.0, "vCPU_hours": 0.2, "longest_run": "Our DFT code, revPBE+D3 single point (20 atoms, 48 k-points, spin-polarised): 21 s on 4 vCPUs (Intel Xeon)"}, {"method": "rVV10", "program": "VASP 6.6.1", "values": {"magnetic order": "none", "spin moment of Tb": 0.0}, "volume_above_measured_percent": 0.6}, {"method": "vdW-DF-cx", "program": "VASP 6.6.1", "values": {"magnetic order": "none", "spin moment of Tb": 0.0}, "volume_above_measured_percent": -1.0}, {"method": "vdW-DF2", "program": "VASP 6.6.1", "values": {"magnetic order": "none", "spin moment of Tb": 0.0}, "volume_above_measured_percent": 3.0}, {"method": "vdW-DF3-opt2", "program": "VASP 6.6.1", "values": {"magnetic order": "none", "spin moment of Tb": 0.0}, "volume_above_measured_percent": -1.4}], "meta-GGAs": [{"method": "LAK", "program": "VASP 6.6.1", "values": {"magnetic order": "none", "spin moment of Tb": 0.0}, "volume_above_measured_percent": 0.6}, {"method": "MS2", "program": "VASP 6.6.1", "values": {"magnetic order": "none", "spin moment of Tb": 0.0}, "volume_above_measured_percent": -2.1}, {"method": "revTPSS", "program": "VASP 6.6.1", "values": {"magnetic order": "none", "spin moment of Tb": 0.0}, "volume_above_measured_percent": -1.9}, {"method": "r²SCAN", "program": "our DFT code", "values": {"magnetic order": "none", "spin moment of Tb": 0.0}, "volume_above_measured_percent": -0.4, "vCPU_hours": 0.25, "longest_run": "Our DFT code, r²SCAN single point (20 atoms, 160 k-points, spin-polarised, light settings): 38 s on 4 vCPUs (Intel Xeon)"}, {"method": "r²SCAN", "program": "VASP 6.6.1", "values": {"magnetic order": "none", "spin moment of Tb": 0.0}, "volume_above_measured_percent": -0.5}, {"method": "r²SCAN+D3", "program": "our DFT code", "values": {"magnetic order": "none", "spin moment of Tb": 0.0}, "volume_above_measured_percent": -1.5, "vCPU_hours": 0.24, "longest_run": "Our DFT code, r²SCAN+D3 single point (20 atoms, 48 k-points, spin-polarised): 34 s on 4 vCPUs (Intel Xeon)"}, {"method": "r²SCAN+D4", "program": "our DFT code", "values": {"magnetic order": "none", "spin moment of Tb": 0.0}, "volume_above_measured_percent": -1.3, "vCPU_hours": 0.38, "longest_run": "Our DFT code, r²SCAN+D4 single point (20 atoms, 48 k-points, spin-polarised): 35 s on 4 vCPUs (Intel Xeon)"}, {"method": "r²SCAN+rVV10", "program": "our DFT code", "values": {"magnetic order": "none", "spin moment of Tb": 0.0}, "volume_above_measured_percent": -0.9, "vCPU_hours": 0.36, "longest_run": "Our DFT code, r²SCAN+rVV10 single point with band energies (20 atoms, 216 k-points, bands at 115 k-points): 34 s on 16 vCPUs (Intel Xeon)"}, {"method": "SCAN", "program": "VASP 6.6.1", "values": {"magnetic order": "none", "spin moment of Tb": 0.0}, "volume_above_measured_percent": -1.6}], "hybrid functionals": [{"method": "B3LYP", "program": "our DFT code", "values": {"magnetic order": "none", "spin moment of Tb": 0.0}, "volume_above_measured_percent": 0.7, "vCPU_hours": 2.1, "longest_run": "Our DFT code, B3LYP relaxation (20 atoms, 54 k-points, 5 steps): 7.3 min on 16 vCPUs (Intel Xeon)"}, {"method": "HSE06", "program": "our DFT code", "values": {"magnetic order": "none", "spin moment of Tb": 0.0}, "volume_above_measured_percent": -1.1, "vCPU_hours": 1.1, "longest_run": "Our DFT code, HSE06 relaxation (20 atoms, 54 k-points, 6 steps): 3.5 min on 16 vCPUs (AMD EPYC)"}, {"method": "HSE06+D3", "program": "our DFT code", "values": {"magnetic order": "none", "spin moment of Tb": 0.0}, "volume_above_measured_percent": -4.0, "vCPU_hours": 2.7, "longest_run": "Our DFT code, HSE06+D3 relaxation (20 atoms, 54 k-points, 6 steps): 8.9 min on 16 vCPUs (Intel Xeon)"}, {"method": "HSEsol", "program": "our DFT code", "values": {"magnetic order": "none", "spin moment of Tb": 0.0}, "volume_above_measured_percent": -2.5, "vCPU_hours": 0.86, "longest_run": "Our DFT code, HSEsol relaxation (20 atoms, 54 k-points, 6 steps): 2.3 min on 16 vCPUs (AMD EPYC)"}, {"method": "PBE0", "program": "our DFT code", "values": {"magnetic order": "none", "spin moment of Tb": 0.0}, "volume_above_measured_percent": -1.2, "vCPU_hours": 2.1, "longest_run": "Our DFT code, PBE0 relaxation (20 atoms, 54 k-points, 5 steps): 7.2 min on 16 vCPUs (Intel Xeon)"}, {"method": "r²SCAN0", "program": "our DFT code", "values": {"magnetic order": "none", "spin moment of Tb": 0.0}, "volume_above_measured_percent": -1.2, "vCPU_hours": 2.7, "longest_run": "Our DFT code, r²SCAN0 relaxation (20 atoms, 54 k-points, 6 steps): 9.5 min on 16 vCPUs (Intel Xeon)"}, {"method": "r²SCANh", "program": "our DFT code", "values": {"magnetic order": "none", "spin moment of Tb": 0.0}, "volume_above_measured_percent": -0.8, "vCPU_hours": 2.5, "longest_run": "Our DFT code, r²SCANh relaxation (20 atoms, 54 k-points, 6 steps): 8.8 min on 16 vCPUs (Intel Xeon)"}]}, "without_a_value": [{"methods": ["OFR2 in VASP"], "why": "Our set-up doesn't run it."}]}